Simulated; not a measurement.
{"formula": "NaFeO2", "space_group": "Pna2_1", "property": "cell", "units": {"volume": "Å³ per atom", "a": "Å", "b": "Å", "c": "Å"}, "notes": ["The measured volume is a single paper's, mostly at room temperature, and other papers' can differ from it by 1 or 2%.", "A calculated cell leaves out zero-point and thermal expansion, unless its method names them.", "The starting structure is a measured one from the Crystallography Open Database, with 16 atoms in the primitive cell.", "The ground states with a U are in r²SCAN+U (U = 2.5 eV on Fe) and PBE+U (U = 3.5 eV on Fe).", "Each ground state has the lowest of a few collinear magnetic orders, which needn't be the real crystal's.", "A method without structure_from relaxed the crystal itself. Its time sums all of its runs on this crystal, with any search of magnetic orders. A method with structure_from starts from that ground state, whose runs its time leaves out, and so does one with relaxed_again_from, which then relaxes the crystal by its own method. Runs on elements and free atoms, which many crystals share, are mostly left out too. Machines differ, so like runs' times can differ severalfold. K-points are counted before symmetry."], "measured": [{"quantity": "volume", "value": 13.6, "conditions": "at an unlisted temperature", "source": "Bertaut et al., Journal de physique, 1964; COD 1008191"}, {"quantity": "a", "value": 5.672, "conditions": "at an unlisted temperature", "source": "Bertaut et al., Journal de physique, 1964; COD 1008191"}, {"quantity": "b", "value": 7.136, "conditions": "at an unlisted temperature", "source": "Bertaut et al., Journal de physique, 1964; COD 1008191"}, {"quantity": "c", "value": 5.377, "conditions": "at an unlisted temperature", "source": "Bertaut et al., Journal de physique, 1964; COD 1008191"}], "calculated": {"learned potentials": [{"method": "PET-OMATPES (a learned potential that was trained on r²SCAN), at its own relaxed structure and not DFT's", "program": "UPET 0.3.1; MACE 0.3.16; ASE 3.30", "calculation": "a look by learned potentials", "values": {"volume": 13.55}, "minus_measured": {"volume": -0.05}, "vCPU_hours": 0.75, "longest_run": "The learned potentials MACE-MPA-0, PET-MAD, PET-OMat and PET-OMATPES, relaxation in each (44 atoms): 89 s on 4 vCPUs (AMD EPYC)"}], "the local density approximation": [{"method": "LDA", "program": "our DFT code", "values": {"volume": 12.59, "a": 5.555, "b": 6.846, "c": 5.297}, "minus_measured": {"volume": -1.01, "a": -0.117, "b": -0.29, "c": -0.08}, "volume_above_measured_percent": -7.4, "magnetic_order": "antiferromagnetic", "vCPU_hours": 1.6, "longest_run": "Our DFT code, LDA single point (32 atoms, 4×4×4 k-mesh, spin-polarised, light settings): 71 s on 16 vCPUs (Intel Xeon)"}], "GGAs": [{"method": "AM05", "program": "VASP 6.6.1", "values": {"volume": 13.49, "a": 5.674, "b": 7.017, "c": 5.419}, "minus_measured": {"volume": -0.11, "a": 0.002, "b": -0.119, "c": 0.042}, "volume_above_measured_percent": -0.9, "magnetic_order": "antiferromagnetic"}, {"method": "BLYP", "program": "our DFT code", "values": {"volume": 14.15, "a": 5.79, "b": 7.095, "c": 5.511}, "minus_measured": {"volume": 0.55, "a": 0.118, "b": -0.041, "c": 0.134}, "volume_above_measured_percent": 4.0, "magnetic_order": "antiferromagnetic", "vCPU_hours": 0.97, "longest_run": "Our DFT code, BLYP single point (16 atoms, 192 k-points, spin-polarised): 31 s on 4 vCPUs (AMD EPYC)"}, {"method": "PBE", "program": "VASP 6.6.1", "values": {"volume": 13.82, "a": 5.728, "b": 7.074, "c": 5.458}, "minus_measured": {"volume": 0.22, "a": 0.056, "b": -0.062, "c": 0.081}, "volume_above_measured_percent": 1.6, "magnetic_order": "antiferromagnetic"}, {"method": "PBE", "program": "our DFT code", "values": {"volume": 13.82, "a": 5.729, "b": 7.072, "c": 5.459}, "minus_measured": {"volume": 0.22, "a": 0.057, "b": -0.064, "c": 0.082}, "volume_above_measured_percent": 1.6, "magnetic_order": "antiferromagnetic", "vCPU_hours": 1.1, "longest_run": "Our DFT code, PBE single point with band energies (16 atoms, 200 k-points, bands at 102 k-points, spin-polarised): 29 s on 16 vCPUs (AMD EPYC)"}, {"method": "PBEsol", "program": "our DFT code", "values": {"volume": 13.27, "a": 5.643, "b": 6.991, "c": 5.384}, "minus_measured": {"volume": -0.33, "a": -0.029, "b": -0.145, "c": 0.007}, "volume_above_measured_percent": -2.4, "magnetic_order": "antiferromagnetic", "vCPU_hours": 1.2, "longest_run": "Our DFT code, PBEsol single point (32 atoms, 32 k-points, spin-polarised, light settings): 44 s on 16 vCPUs (Intel Xeon)"}, {"method": "PBEsol", "program": "VASP 6.6.1", "values": {"volume": 13.32, "a": 5.649, "b": 6.993, "c": 5.394}, "minus_measured": {"volume": -0.28, "a": -0.023, "b": -0.143, "c": 0.017}, "volume_above_measured_percent": -2.1, "magnetic_order": "antiferromagnetic"}, {"method": "revPBE", "program": "our DFT code", "values": {"volume": 14.33, "a": 5.792, "b": 7.164, "c": 5.524}, "minus_measured": {"volume": 0.73, "a": 0.12, "b": 0.028, "c": 0.147}, "volume_above_measured_percent": 5.3, "magnetic_order": "antiferromagnetic", "vCPU_hours": 0.89, "longest_run": "Our DFT code, revPBE single point (16 atoms, 192 k-points, spin-polarised): 31 s on 4 vCPUs (AMD EPYC)"}, {"method": "RPBE", "program": "our DFT code", "values": {"volume": 14.45, "a": 5.811, "b": 7.181, "c": 5.539}, "minus_measured": {"volume": 0.85, "a": 0.139, "b": 0.045, "c": 0.162}, "volume_above_measured_percent": 6.2, "magnetic_order": "antiferromagnetic", "vCPU_hours": 0.81, "longest_run": "Our DFT code, RPBE single point (16 atoms, 192 k-points, spin-polarised): 32 s on 4 vCPUs (AMD EPYC)"}], "GGAs with dispersion forces": [{"method": "BEEF-vdW", "program": "VASP 6.6.1", "values": {"volume": 14.02, "a": 5.766, "b": 7.115, "c": 5.467}, "minus_measured": {"volume": 0.42, "a": 0.094, "b": -0.021, "c": 0.09}, "volume_above_measured_percent": 3.1, "magnetic_order": "antiferromagnetic"}, {"method": "optB86b-vdW", "program": "VASP 6.6.1", "values": {"volume": 13.45, "a": 5.664, "b": 7.037, "c": 5.401}, "minus_measured": {"volume": -0.15, "a": -0.008, "b": -0.099, "c": 0.024}, "volume_above_measured_percent": -1.1, "magnetic_order": "antiferromagnetic"}, {"method": "optB88-vdW", "program": "VASP 6.6.1", "values": {"volume": 13.5, "a": 5.679, "b": 7.029, "c": 5.41}, "minus_measured": {"volume": -0.1, "a": 0.007, "b": -0.107, "c": 0.033}, "volume_above_measured_percent": -0.8, "magnetic_order": "antiferromagnetic"}, {"method": "PBE+D3", "program": "our DFT code", "values": {"volume": 13.46, "a": 5.668, "b": 7.029, "c": 5.404}, "minus_measured": {"volume": -0.14, "a": -0.004, "b": -0.107, "c": 0.027}, "volume_above_measured_percent": -1.1, "magnetic_order": "antiferromagnetic", "vCPU_hours": 1.1, "longest_run": "Our DFT code, PBE+D3 single point (16 atoms, 200 k-points, spin-polarised): 68 s on 16 vCPUs (Intel Xeon)"}, {"method": "rev-vdW-DF2", "program": "VASP 6.6.1", "values": {"volume": 13.5, "a": 5.679, "b": 7.026, "c": 5.412}, "minus_measured": {"volume": -0.1, "a": 0.007, "b": -0.11, "c": 0.035}, "volume_above_measured_percent": -0.8, "magnetic_order": "antiferromagnetic"}, {"method": "revPBE+D3", "program": "our DFT code", "values": {"volume": 13.59, "a": 5.667, "b": 7.083, "c": 5.419}, "minus_measured": {"volume": -0.01, "a": -0.005, "b": -0.053, "c": 0.042}, "volume_above_measured_percent": -0.1, "magnetic_order": "antiferromagnetic", "vCPU_hours": 0.88, "longest_run": "Our DFT code, revPBE+D3 single point (16 atoms, 192 k-points, spin-polarised): 30 s on 4 vCPUs (AMD EPYC)"}, {"method": "rVV10", "program": "VASP 6.6.1", "values": {"volume": 13.66, "a": 5.706, "b": 7.044, "c": 5.436}, "minus_measured": {"volume": 0.06, "a": 0.034, "b": -0.092, "c": 0.059}, "volume_above_measured_percent": 0.4, "magnetic_order": "antiferromagnetic"}, {"method": "vdW-DF-cx", "program": "VASP 6.6.1", "values": {"volume": 13.5, "a": 5.657, "b": 7.067, "c": 5.405}, "minus_measured": {"volume": -0.1, "a": -0.015, "b": -0.069, "c": 0.028}, "volume_above_measured_percent": -0.7, "magnetic_order": "antiferromagnetic"}, {"method": "vdW-DF2", "program": "VASP 6.6.1", "values": {"volume": 14.15, "a": 5.797, "b": 7.098, "c": 5.504}, "minus_measured": {"volume": 0.55, "a": 0.125, "b": -0.038, "c": 0.127}, "volume_above_measured_percent": 4.1, "magnetic_order": "antiferromagnetic"}, {"method": "vdW-DF3-opt2", "program": "VASP 6.6.1", "values": {"volume": 13.39, "a": 5.666, "b": 7.003, "c": 5.399}, "minus_measured": {"volume": -0.21, "a": -0.006, "b": -0.133, "c": 0.022}, "volume_above_measured_percent": -1.6, "magnetic_order": "antiferromagnetic"}], "meta-GGAs": [{"method": "LAK", "program": "VASP 6.6.1", "values": {"volume": 13.57, "a": 5.712, "b": 7.04, "c": 5.4}, "minus_measured": {"volume": -0.03, "a": 0.04, "b": -0.096, "c": 0.023}, "volume_above_measured_percent": -0.2, "magnetic_order": "antiferromagnetic"}, {"method": "MS2", "program": "VASP 6.6.1", "values": {"volume": 13.42, "a": 5.667, "b": 7.037, "c": 5.384}, "minus_measured": {"volume": -0.18, "a": -0.005, "b": -0.099, "c": 0.007}, "volume_above_measured_percent": -1.3, "magnetic_order": "antiferromagnetic"}, {"method": "revTPSS", "program": "VASP 6.6.1", "values": {"volume": 13.64, "a": 5.694, "b": 7.083, "c": 5.413}, "minus_measured": {"volume": 0.04, "a": 0.022, "b": -0.053, "c": 0.036}, "volume_above_measured_percent": 0.3, "magnetic_order": "antiferromagnetic"}, {"method": "r²SCAN", "program": "our DFT code", "values": {"volume": 13.44, "a": 5.669, "b": 7.066, "c": 5.37}, "minus_measured": {"volume": -0.16, "a": -0.003, "b": -0.07, "c": -0.007}, "volume_above_measured_percent": -1.2, "magnetic_order": "antiferromagnetic", "vCPU_hours": 1.1, "longest_run": "Our DFT code, r²SCAN single point (32 atoms, 16 k-points, spin-polarised, light settings): 47 s on 16 vCPUs (Intel Xeon)"}, {"method": "r²SCAN", "program": "VASP 6.6.1", "values": {"volume": 13.4, "a": 5.666, "b": 7.049, "c": 5.367}, "minus_measured": {"volume": -0.2, "a": -0.006, "b": -0.087, "c": -0.01}, "volume_above_measured_percent": -1.5, "magnetic_order": "antiferromagnetic"}, {"method": "r²SCAN", "program": "ABINIT 10.8.3", "values": {"volume": 13.54, "a": 5.68, "b": 7.083, "c": 5.385}, "minus_measured": {"volume": -0.06, "a": 0.008, "b": -0.053, "c": 0.008}, "volume_above_measured_percent": -0.5, "magnetic_order": "antiferromagnetic"}, {"method": "r²SCAN+D3", "program": "our DFT code", "values": {"volume": 13.28, "a": 5.641, "b": 7.053, "c": 5.342}, "minus_measured": {"volume": -0.32, "a": -0.031, "b": -0.083, "c": -0.035}, "volume_above_measured_percent": -2.3, "magnetic_order": "antiferromagnetic", "vCPU_hours": 1.1, "longest_run": "Our DFT code, r²SCAN+D3 relaxation (16 atoms, 48 k-points, spin-polarised, 6 steps): 78 s on 16 vCPUs (Intel Xeon)"}, {"method": "r²SCAN+D4", "program": "our DFT code", "values": {"volume": 13.87, "a": 5.687, "b": 7.167, "c": 5.445}, "minus_measured": {"volume": 0.27, "a": 0.015, "b": 0.031, "c": 0.068}, "volume_above_measured_percent": 2.0, "magnetic_order": "antiferromagnetic", "vCPU_hours": 0.89, "longest_run": "Our DFT code, r²SCAN+D4 single point with band energies (16 atoms, 200 k-points, bands at 101 k-points, spin-polarised): 40 s on 16 vCPUs (Intel Xeon)"}, {"method": "r²SCAN+rVV10", "program": "our DFT code", "values": {"volume": 13.28, "a": 5.638, "b": 7.058, "c": 5.339}, "minus_measured": {"volume": -0.32, "a": -0.034, "b": -0.078, "c": -0.038}, "volume_above_measured_percent": -2.4, "magnetic_order": "antiferromagnetic", "vCPU_hours": 1.1, "longest_run": "Our DFT code, r²SCAN+rVV10 single point (32 atoms, 16 k-points, spin-polarised, light settings): 41 s on 16 vCPUs (Intel Xeon)"}], "functionals with a Hubbard U": [{"method": "PBE+U", "program": "our DFT code", "values": {"volume": 14.09, "a": 5.767, "b": 7.147, "c": 5.469}, "minus_measured": {"volume": 0.49, "a": 0.095, "b": 0.011, "c": 0.092}, "volume_above_measured_percent": 3.6, "magnetic_order": "antiferromagnetic", "vCPU_hours": 0.77, "longest_run": "Our DFT code, PBE+U single point with band energies (16 atoms, 200 k-points, bands at 101 k-points, spin-polarised): 43 s on 16 vCPUs (AMD EPYC)"}, {"method": "r²SCAN+U", "program": "our DFT code", "values": {"volume": 13.59, "a": 5.693, "b": 7.106, "c": 5.373}, "minus_measured": {"volume": -0.01, "a": 0.021, "b": -0.03, "c": -0.004}, "volume_above_measured_percent": -0.1, "magnetic_order": "antiferromagnetic", "vCPU_hours": 1.1, "longest_run": "Our DFT code, r²SCAN+U single point with band energies (16 atoms, 200 k-points, bands at 55 k-points, spin-polarised): 52 s on 16 vCPUs (AMD EPYC)"}], "hybrid functionals": [{"method": "B3LYP", "program": "our DFT code", "values": {"volume": 13.87, "a": 5.744, "b": 7.087, "c": 5.45}, "minus_measured": {"volume": 0.27, "a": 0.072, "b": -0.049, "c": 0.073}, "volume_above_measured_percent": 2.0, "magnetic_order": "antiferromagnetic", "vCPU_hours": 5.7, "longest_run": "Our DFT code, B3LYP single point with band energies (16 atoms, 36 k-points, bands at 3 k-points, spin-polarised): 4.8 min on 16 vCPUs (Intel Xeon)"}, {"method": "HSE06", "program": "our DFT code", "values": {"volume": 13.63, "a": 5.698, "b": 7.09, "c": 5.396}, "minus_measured": {"volume": 0.03, "a": 0.026, "b": -0.046, "c": 0.019}, "volume_above_measured_percent": 0.2, "magnetic_order": "antiferromagnetic", "vCPU_hours": 4.4, "longest_run": "Our DFT code, HSE06 single point (16 atoms, 36 k-points, spin-polarised): 4.0 min on 16 vCPUs (Intel Xeon)"}, {"method": "HSE06+D3", "program": "our DFT code", "values": {"volume": 13.23, "a": 5.639, "b": 7.043, "c": 5.33}, "minus_measured": {"volume": -0.37, "a": -0.033, "b": -0.093, "c": -0.047}, "volume_above_measured_percent": -2.7, "magnetic_order": "antiferromagnetic", "vCPU_hours": 4.2, "longest_run": "Our DFT code, HSE06+D3 single point (16 atoms, 36 k-points, spin-polarised): 3.9 min on 16 vCPUs (AMD EPYC)"}, {"method": "HSEsol", "program": "our DFT code", "values": {"volume": 13.27, "a": 5.644, "b": 7.036, "c": 5.345}, "minus_measured": {"volume": -0.33, "a": -0.028, "b": -0.1, "c": -0.032}, "volume_above_measured_percent": -2.5, "magnetic_order": "antiferromagnetic", "vCPU_hours": 10, "longest_run": "Our DFT code, HSEsol single point (16 atoms, 36 k-points, spin-polarised): 13 min on 16 vCPUs (Intel Xeon)"}, {"method": "PBE0", "program": "our DFT code", "values": {"volume": 13.61, "a": 5.695, "b": 7.089, "c": 5.394}, "minus_measured": {"volume": 0.01, "a": 0.023, "b": -0.047, "c": 0.017}, "volume_above_measured_percent": 0.1, "magnetic_order": "antiferromagnetic", "vCPU_hours": 4.4, "longest_run": "Our DFT code, PBE0 single point (16 atoms, 36 k-points, spin-polarised): 2.6 min on 16 vCPUs (AMD EPYC)"}, {"method": "r²SCAN0", "program": "our DFT code", "values": {"volume": 13.37, "a": 5.665, "b": 7.069, "c": 5.341}, "minus_measured": {"volume": -0.23, "a": -0.007, "b": -0.067, "c": -0.036}, "volume_above_measured_percent": -1.7, "magnetic_order": "antiferromagnetic", "vCPU_hours": 3.8, "longest_run": "Our DFT code, r²SCAN0 single point (16 atoms, 36 k-points, spin-polarised): 2.2 min on 16 vCPUs (AMD EPYC)"}, {"method": "r²SCANh", "program": "our DFT code", "values": {"volume": 13.44, "a": 5.669, "b": 7.068, "c": 5.367}, "minus_measured": {"volume": -0.16, "a": -0.003, "b": -0.068, "c": -0.01}, "volume_above_measured_percent": -1.2, "magnetic_order": "antiferromagnetic", "vCPU_hours": 3.9, "longest_run": "Our DFT code, r²SCANh single point (16 atoms, 36 k-points, spin-polarised): 3.0 min on 16 vCPUs (AMD EPYC)"}]}, "without_a_value": [{"methods": ["SCAN in VASP"], "why": "Our set-up doesn't run it."}, {"methods": ["r²SCAN-L in VASP"], "why": "Our set-up doesn't run it."}, {"methods": ["OFR2 in VASP"], "why": "Our set-up doesn't run it."}]}